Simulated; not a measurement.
{"formula": "TmPO4", "space_group": "I4_1/amd", "property": "cell", "units": {"volume": "Å³ per atom", "a": "Å", "c": "Å"}, "notes": ["The measured volume is a single paper's, mostly at room temperature, and other papers' can differ from it by 1 or 2%.", "A calculated cell leaves out zero-point and thermal expansion, unless its method names them.", "The starting structure is a measured one from the Crystallography Open Database, with 12 atoms in the primitive cell.", "Our PAW files hold the 4f electrons of Tm in the core, as those of a trivalent ion, so its 4f moments and levels are left out unless a method treats that shell by name.", "A method without structure_from relaxed the crystal itself. Its time sums all of its runs on this crystal, with any search of magnetic orders. A method with structure_from starts from that ground state, whose runs its time leaves out, and so does one with relaxed_again_from, which then relaxes the crystal by its own method. Runs on elements and free atoms, which many crystals share, are mostly left out too. Machines differ, so like runs' times can differ severalfold. K-points are counted before symmetry."], "measured": [{"quantity": "volume", "value": 11.62, "conditions": "at an unlisted temperature", "source": "Ni et al., American Mineralogist 80, 21, 1995; COD 9001659"}, {"quantity": "a", "value": 6.829, "conditions": "at an unlisted temperature", "source": "Ni et al., American Mineralogist 80, 21, 1995; COD 9001659"}, {"quantity": "c", "value": 5.98, "conditions": "at an unlisted temperature", "source": "Ni et al., American Mineralogist 80, 21, 1995; COD 9001659"}], "calculated": {"the local density approximation": [{"method": "LDA", "program": "our DFT code", "values": {"volume": 11.07, "a": 6.718, "c": 5.886}, "minus_measured": {"volume": -0.55, "a": -0.111, "c": -0.094}, "volume_above_measured_percent": -4.7, "vCPU_hours": 0.031, "longest_run": "Our DFT code, LDA relaxation (12 atoms, 4×4×4 k-mesh, 9 steps): 14 s on 4 vCPUs (AMD EPYC)"}], "GGAs": [{"method": "AM05", "program": "VASP 6.6.1", "values": {"volume": 11.51, "a": 6.824, "c": 5.933}, "minus_measured": {"volume": -0.11, "a": -0.005, "c": -0.047}, "volume_above_measured_percent": -0.9}, {"method": "BLYP", "program": "our DFT code", "values": {"volume": 12.13, "a": 6.938, "c": 6.046}, "minus_measured": {"volume": 0.51, "a": 0.109, "c": 0.066}, "volume_above_measured_percent": 4.4, "vCPU_hours": 0.036, "longest_run": "Our DFT code, BLYP relaxation (12 atoms, 4×4×4 k-mesh, 9 steps): 13 s on 4 vCPUs (AMD EPYC)"}, {"method": "PBE", "program": "our DFT code", "values": {"volume": 11.84, "a": 6.887, "c": 5.99}, "minus_measured": {"volume": 0.22, "a": 0.058, "c": 0.01}, "volume_above_measured_percent": 1.9, "vCPU_hours": 0.034, "longest_run": "Our DFT code, PBE relaxation (12 atoms, 4×4×4 k-mesh, 8 steps): 13 s on 4 vCPUs (AMD EPYC)"}, {"method": "PBEsol", "program": "our DFT code", "values": {"volume": 11.43, "a": 6.8, "c": 5.932}, "minus_measured": {"volume": -0.19, "a": -0.029, "c": -0.048}, "volume_above_measured_percent": -1.6, "vCPU_hours": 0.027, "longest_run": "Our DFT code, PBEsol relaxation (12 atoms, 4×4×4 k-mesh, 6 steps): 10 s on 4 vCPUs (AMD EPYC)"}, {"method": "revPBE", "program": "our DFT code", "values": {"volume": 12.12, "a": 6.954, "c": 6.014}, "minus_measured": {"volume": 0.5, "a": 0.125, "c": 0.034}, "volume_above_measured_percent": 4.3, "vCPU_hours": 0.034, "longest_run": "Our DFT code, revPBE relaxation (12 atoms, 4×4×4 k-mesh, 9 steps): 13 s on 4 vCPUs (AMD EPYC)"}, {"method": "RPBE", "program": "our DFT code", "values": {"volume": 12.22, "a": 6.978, "c": 6.023}, "minus_measured": {"volume": 0.6, "a": 0.149, "c": 0.043}, "volume_above_measured_percent": 5.2, "vCPU_hours": 0.04, "longest_run": "Our DFT code, RPBE relaxation (12 atoms, 4×4×4 k-mesh, 9 steps): 17 s on 4 vCPUs (AMD EPYC)"}, {"method": "PBEsol, at 300 K with vibrations, on the crystal relaxed again in that", "program": "Our DFT code; the learned potential PET-OMat", "relaxed_again_from": "r²SCAN", "calculation": "quasi-harmonic phonons", "notes": ["Learned potentials only chose its wavevectors and screened its stability."], "values": {"volume": 11.52}, "details": {"volume": "and 11.43 without them"}, "minus_measured": {"volume": -0.1}, "vCPU_hours": 1.4, "longest_run": "Our DFT code, PBEsol single point (48 atoms, 3×3×3 k-mesh): 36 s on 16 vCPUs (Intel Xeon)"}], "GGAs with dispersion forces": [{"method": "BEEF-vdW", "program": "VASP 6.6.1", "values": {"volume": 11.91, "a": 6.899, "c": 6.008}, "minus_measured": {"volume": 0.29, "a": 0.07, "c": 0.028}, "volume_above_measured_percent": 2.5}, {"method": "optB86b-vdW", "program": "VASP 6.6.1", "values": {"volume": 11.59, "a": 6.821, "c": 5.978}, "minus_measured": {"volume": -0.03, "a": -0.008, "c": -0.002}, "volume_above_measured_percent": -0.2}, {"method": "optB88-vdW", "program": "VASP 6.6.1", "values": {"volume": 11.67, "a": 6.832, "c": 5.999}, "minus_measured": {"volume": 0.05, "a": 0.003, "c": 0.019}, "volume_above_measured_percent": 0.4}, {"method": "PBE+D3", "program": "our DFT code", "values": {"volume": 11.6, "a": 6.827, "c": 5.974}, "minus_measured": {"volume": -0.02, "a": -0.002, "c": -0.006}, "volume_above_measured_percent": -0.2, "vCPU_hours": 0.03, "longest_run": "Our DFT code, PBE+D3 relaxation (12 atoms, 4×4×4 k-mesh, 8 steps): 13 s on 4 vCPUs (AMD EPYC)"}, {"method": "rev-vdW-DF2", "program": "VASP 6.6.1", "values": {"volume": 11.61, "a": 6.824, "c": 5.982}, "minus_measured": {"volume": -0.01, "a": -0.005, "c": 0.002}, "volume_above_measured_percent": -0.1}, {"method": "revPBE+D3", "program": "our DFT code", "values": {"volume": 11.62, "a": 6.825, "c": 5.988}, "minus_measured": {"volume": 0.0, "a": -0.004, "c": 0.008}, "volume_above_measured_percent": 0.0, "vCPU_hours": 0.029, "longest_run": "Our DFT code, revPBE+D3 relaxation (12 atoms, 4×4×4 k-mesh, 7 steps): 10 s on 4 vCPUs (AMD EPYC)"}, {"method": "rVV10", "program": "VASP 6.6.1", "values": {"volume": 11.87, "a": 6.865, "c": 6.043}, "minus_measured": {"volume": 0.25, "a": 0.036, "c": 0.063}, "volume_above_measured_percent": 2.1}, {"method": "vdW-DF-cx", "program": "VASP 6.6.1", "values": {"volume": 11.51, "a": 6.808, "c": 5.96}, "minus_measured": {"volume": -0.11, "a": -0.021, "c": -0.02}, "volume_above_measured_percent": -0.9}, {"method": "vdW-DF2", "program": "VASP 6.6.1", "values": {"volume": 12.24, "a": 6.936, "c": 6.106}, "minus_measured": {"volume": 0.62, "a": 0.107, "c": 0.126}, "volume_above_measured_percent": 5.3}, {"method": "vdW-DF3-opt2", "program": "VASP 6.6.1", "values": {"volume": 11.55, "a": 6.812, "c": 5.975}, "minus_measured": {"volume": -0.07, "a": -0.017, "c": -0.005}, "volume_above_measured_percent": -0.6}], "meta-GGAs": [{"method": "LAK", "program": "VASP 6.6.1", "values": {"volume": 11.62, "a": 6.829, "c": 5.981}, "minus_measured": {"volume": 0.0, "a": 0.0, "c": 0.001}, "volume_above_measured_percent": 0.0}, {"method": "MS2", "program": "VASP 6.6.1", "values": {"volume": 11.41, "a": 6.797, "c": 5.927}, "minus_measured": {"volume": -0.21, "a": -0.032, "c": -0.053}, "volume_above_measured_percent": -1.8}, {"method": "revTPSS", "program": "VASP 6.6.1", "values": {"volume": 11.61, "a": 6.84, "c": 5.957}, "minus_measured": {"volume": -0.01, "a": 0.011, "c": -0.023}, "volume_above_measured_percent": 0.0}, {"method": "r²SCAN", "program": "our DFT code", "values": {"volume": 11.47, "a": 6.803, "c": 5.947}, "minus_measured": {"volume": -0.15, "a": -0.026, "c": -0.033}, "volume_above_measured_percent": -1.3, "vCPU_hours": 0.036, "longest_run": "Our DFT code, r²SCAN single point (12 atoms, 4×4×4 k-mesh, spin-polarised): 7 s on 4 vCPUs (AMD EPYC)"}, {"method": "r²SCAN", "program": "VASP 6.6.1", "values": {"volume": 11.46, "a": 6.802, "c": 5.947}, "minus_measured": {"volume": -0.16, "a": -0.027, "c": -0.033}, "volume_above_measured_percent": -1.3}, {"method": "r²SCAN+D3", "program": "our DFT code", "values": {"volume": 11.37, "a": 6.78, "c": 5.938}, "minus_measured": {"volume": -0.25, "a": -0.049, "c": -0.042}, "volume_above_measured_percent": -2.1, "vCPU_hours": 0.036, "longest_run": "Our DFT code, r²SCAN+D3 single point (12 atoms, 4×4×4 k-mesh, spin-polarised): 7 s on 4 vCPUs (AMD EPYC)"}, {"method": "r²SCAN+D4", "program": "our DFT code", "values": {"volume": 11.38, "a": 6.782, "c": 5.938}, "minus_measured": {"volume": -0.24, "a": -0.047, "c": -0.042}, "volume_above_measured_percent": -2.0, "vCPU_hours": 0.037, "longest_run": "Our DFT code, r²SCAN+D4 relaxation (12 atoms, 4×4×4 k-mesh, 6 steps): 8 s on 4 vCPUs (AMD EPYC)"}, {"method": "r²SCAN+rVV10", "program": "our DFT code", "values": {"volume": 11.36, "a": 6.775, "c": 5.94}, "minus_measured": {"volume": -0.26, "a": -0.054, "c": -0.04}, "volume_above_measured_percent": -2.2, "vCPU_hours": 0.038, "longest_run": "Our DFT code, r²SCAN+rVV10 relaxation (12 atoms, 4×4×4 k-mesh, 6 steps): 10 s on 4 vCPUs (AMD EPYC)"}, {"method": "SCAN", "program": "VASP 6.6.1", "values": {"volume": 11.34, "a": 6.774, "c": 5.932}, "minus_measured": {"volume": -0.28, "a": -0.055, "c": -0.048}, "volume_above_measured_percent": -2.4}, {"method": "r²SCAN, at 300 K with vibrations", "program": "Our DFT code; the learned potential PET-OMat", "structure_from": "r²SCAN", "calculation": "quasi-harmonic phonons", "notes": ["Learned potentials only chose its wavevectors and screened its stability."], "values": {"volume": 11.56}, "details": {"volume": "and 11.47 without them"}, "minus_measured": {"volume": -0.06}, "vCPU_hours": 3.9, "longest_run": "Our DFT code, r²SCAN single point (48 atoms, 3×3×3 k-mesh): 1.7 min on 16 vCPUs (Intel Xeon)"}], "hybrid functionals": [{"method": "B3LYP", "program": "our DFT code", "values": {"volume": 11.77, "a": 6.866, "c": 5.993}, "minus_measured": {"volume": 0.15, "a": 0.037, "c": 0.013}, "volume_above_measured_percent": 1.3, "vCPU_hours": 0.31, "longest_run": "Our DFT code, B3LYP relaxation (12 atoms, 3×3×3 k-mesh, 6 steps): 46 s on 16 vCPUs (AMD EPYC)"}, {"method": "HSE06", "program": "our DFT code", "values": {"volume": 11.52, "a": 6.823, "c": 5.939}, "minus_measured": {"volume": -0.1, "a": -0.006, "c": -0.041}, "volume_above_measured_percent": -0.9, "vCPU_hours": 0.3, "longest_run": "Our DFT code, HSE06 relaxation (12 atoms, 3×3×3 k-mesh, 5 steps): 47 s on 16 vCPUs (Intel Xeon)"}, {"method": "HSE06+D3", "program": "our DFT code", "values": {"volume": 11.28, "a": 6.762, "c": 5.919}, "minus_measured": {"volume": -0.34, "a": -0.067, "c": -0.061}, "volume_above_measured_percent": -2.9, "vCPU_hours": 0.52, "longest_run": "Our DFT code, HSE06+D3 relaxation (12 atoms, 3×3×3 k-mesh, 5 steps): 86 s on 16 vCPUs (Intel Xeon)"}, {"method": "HSEsol", "program": "our DFT code", "values": {"volume": 11.24, "a": 6.76, "c": 5.902}, "minus_measured": {"volume": -0.38, "a": -0.069, "c": -0.078}, "volume_above_measured_percent": -3.3, "vCPU_hours": 0.37, "longest_run": "Our DFT code, HSEsol relaxation (12 atoms, 3×3×3 k-mesh, 5 steps): 60 s on 16 vCPUs (Intel Xeon)"}, {"method": "PBE0", "program": "our DFT code", "values": {"volume": 11.51, "a": 6.821, "c": 5.94}, "minus_measured": {"volume": -0.11, "a": -0.008, "c": -0.04}, "volume_above_measured_percent": -0.9, "vCPU_hours": 0.47, "longest_run": "Our DFT code, PBE0 relaxation (12 atoms, 3×3×3 k-mesh, 5 steps): 85 s on 16 vCPUs (AMD EPYC)"}, {"method": "r²SCAN0", "program": "our DFT code", "values": {"volume": 11.31, "a": 6.771, "c": 5.92}, "minus_measured": {"volume": -0.31, "a": -0.058, "c": -0.06}, "volume_above_measured_percent": -2.7, "vCPU_hours": 0.76, "longest_run": "Our DFT code, r²SCAN0 relaxation (12 atoms, 3×3×3 k-mesh, 6 steps): 87 s on 16 vCPUs (Intel Xeon)"}, {"method": "r²SCANh", "program": "our DFT code", "values": {"volume": 11.39, "a": 6.787, "c": 5.937}, "minus_measured": {"volume": -0.23, "a": -0.042, "c": -0.043}, "volume_above_measured_percent": -1.9, "vCPU_hours": 0.3, "longest_run": "Our DFT code, r²SCANh relaxation (12 atoms, 3×3×3 k-mesh, 4 steps): 30 s on 16 vCPUs (AMD EPYC)"}]}, "without_a_value": [{"methods": ["OFR2 in VASP"], "why": "Our set-up doesn't run it."}, {"methods": ["r²SCAN-L in VASP"], "why": "Our set-up doesn't run it."}, {"methods": ["AFQMC on the volume, on r²SCAN in our DFT code"], "why": "Our set-up doesn't run it: AFQMC isn't set up for Tm, for want of an atomic dataset with which its Hartree–Fock and RPA parts are known to be sound."}]}